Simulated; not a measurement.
{"formula": "PrB6", "space_group": "Pm-3m", "property": "effective moment of the f ion", "units": {"effective moment of the f ion": "μB"}, "notes": ["The starting structure is a measured one from the Crystallography Open Database, with 7 atoms in the primitive cell.", "Our PAW files hold the 4f electrons of Pr in the core, as those of a trivalent ion, so its 4f moments and levels are left out unless a method treats that shell by name.", "A method without structure_from relaxed the crystal itself. Its time sums all of its runs on this crystal, with any search of magnetic orders. A method with structure_from starts from that ground state, whose runs its time leaves out, and so does one with relaxed_again_from, which then relaxes the crystal by its own method. Runs on elements and free atoms, which many crystals share, are mostly left out too. Machines differ, so like runs' times can differ severalfold. K-points are counted before symmetry."], "measured": [{"quantity": "effective moment of the f ion", "value": 3.7, "conditions": "from the high-temperature magnetic susceptibility", "source": "quoted by Le et al., Journal of Physics Condensed Matter, 2008"}], "calculated": {"other methods": [{"method": "the free ion's multiplets, at 300 K", "program": "Elk 10.2.4; Quantum ESPRESSO 7.5 for the free ion's tabulated level and orbital", "structure_from": "r²SCAN", "calculation": "the Hubbard-I limit", "values": {"effective moment of the f ion": 3.64}, "minus_measured": {"effective moment of the f ion": -0.06}, "vCPU_hours": 0.26, "longest_run": "Elk, PBEsol all-electron ground state with f electrons in the core (7 atoms): 22 s on 16 vCPUs (AMD EPYC)"}]}, "notes_on_the_results": {"notes": ["A measured effective moment comes from a fit, which the crystal field, mixed valence and the conduction electrons all shift from the free ion's."]}}